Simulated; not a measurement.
{"formula": "UB4", "space_group": "P4/mbm", "property": "cell", "units": {"volume": "Å³ per atom", "a": "Å", "c": "Å"}, "notes": ["The measured volume is a single paper's, mostly at room temperature, and other papers' can differ from it by 1 or 2%.", "A calculated cell leaves out zero-point and thermal expansion, unless its method names them.", "The starting structure is a measured one from the Crystallography Open Database, with 20 atoms in the primitive cell.", "Each ground state has the lowest of a few collinear magnetic orders, which needn't be the real crystal's.", "A method without structure_from relaxed the crystal itself. Its time sums all of its runs on this crystal, with any search of magnetic orders. A method with structure_from starts from that ground state, whose runs its time leaves out, and so does one with relaxed_again_from, which then relaxes the crystal by its own method. Runs on elements and free atoms, which many crystals share, are mostly left out too. Machines differ, so like runs' times can differ severalfold. K-points are counted before symmetry."], "measured": [{"quantity": "volume", "value": 9.97, "conditions": "at an unlisted temperature", "source": "Blum and Bertaut, Acta Crystallographica, 1954; COD 1008113"}, {"quantity": "a", "value": 7.08, "conditions": "at an unlisted temperature", "source": "Blum and Bertaut, Acta Crystallographica, 1954; COD 1008113"}, {"quantity": "c", "value": 3.978, "conditions": "at an unlisted temperature", "source": "Blum and Bertaut, Acta Crystallographica, 1954; COD 1008113"}], "calculated": {"learned potentials": [{"method": "MACE-MPA-0 (a learned potential that was trained on PBE), at its own relaxed structure and not DFT's", "program": "UPET 0.3.1; MACE 0.3.16; ASE 3.30", "calculation": "a look by learned potentials", "values": {"volume": 9.86}, "minus_measured": {"volume": -0.11}, "vCPU_hours": 0.21, "longest_run": "The learned potentials MACE-MPA-0, PET-OMat and PET-OMATPES, relaxation in each (20 atoms): 30 s on 4 vCPUs (Intel Xeon)", "time_is_shared_with": ["PET-OMATPES", "PET-OMat"]}, {"method": "PET-OMat (a learned potential that was trained on PBE), at its own relaxed structure and not DFT's", "program": "UPET 0.3.1; MACE 0.3.16; ASE 3.30", "calculation": "a look by learned potentials", "values": {"volume": 9.75}, "minus_measured": {"volume": -0.22}, "vCPU_hours": 0.21, "longest_run": "The learned potentials MACE-MPA-0, PET-OMat and PET-OMATPES, relaxation in each (20 atoms): 30 s on 4 vCPUs (Intel Xeon)", "time_is_shared_with": ["PET-OMATPES", "MACE-MPA-0"]}, {"method": "PET-OMATPES (a learned potential that was trained on r²SCAN), at its own relaxed structure and not DFT's", "program": "UPET 0.3.1; MACE 0.3.16; ASE 3.30", "calculation": "a look by learned potentials", "values": {"volume": 9.99}, "minus_measured": {"volume": 0.02}, "vCPU_hours": 0.21, "longest_run": "The learned potentials MACE-MPA-0, PET-OMat and PET-OMATPES, relaxation in each (20 atoms): 30 s on 4 vCPUs (Intel Xeon)", "time_is_shared_with": ["PET-OMat", "MACE-MPA-0"]}], "the local density approximation": [{"method": "LDA", "program": "our DFT code", "values": {"volume": 9.35, "a": 6.931, "c": 3.894}, "minus_measured": {"volume": -0.62, "a": -0.149, "c": -0.084}, "volume_above_measured_percent": -6.2, "magnetic_order": "none", "vCPU_hours": 0.64, "longest_run": "Our DFT code, LDA single point (20 atoms, 225 k-points, spin-polarised, light settings): 2.1 min on 4 vCPUs (Intel Xeon)"}], "GGAs": [{"method": "AM05", "program": "VASP 6.6.1", "values": {"volume": 9.47, "a": 6.966, "c": 3.904}, "minus_measured": {"volume": -0.5, "a": -0.114, "c": -0.074}, "volume_above_measured_percent": -5.0, "magnetic_order": "none"}, {"method": "BLYP", "program": "our DFT code", "values": {"volume": 10.19, "a": 7.111, "c": 4.029}, "minus_measured": {"volume": 0.22, "a": 0.031, "c": 0.051}, "volume_above_measured_percent": 2.2, "magnetic_order": "antiferromagnetic", "vCPU_hours": 4.8, "longest_run": "Our DFT code, BLYP relaxation (40 atoms, 90 k-points, spin-polarised, 6 steps): 3.0 min on 16 vCPUs (AMD EPYC)"}, {"method": "PBE", "program": "VASP 6.6.1", "values": {"volume": 9.72, "a": 7.019, "c": 3.946}, "minus_measured": {"volume": -0.25, "a": -0.061, "c": -0.032}, "volume_above_measured_percent": -2.5, "magnetic_order": "none"}, {"method": "PBE", "program": "our DFT code", "values": {"volume": 9.79, "a": 7.034, "c": 3.956}, "minus_measured": {"volume": -0.18, "a": -0.046, "c": -0.022}, "volume_above_measured_percent": -1.8, "magnetic_order": "antiferromagnetic", "vCPU_hours": 5.4, "longest_run": "Our DFT code, PBE relaxation (40 atoms, 108 k-points, spin-polarised, 6 steps): 3.4 min on 16 vCPUs (AMD EPYC)"}, {"method": "PBEsol", "program": "our DFT code", "values": {"volume": 9.53, "a": 6.978, "c": 3.916}, "minus_measured": {"volume": -0.44, "a": -0.102, "c": -0.062}, "volume_above_measured_percent": -4.4, "magnetic_order": "none", "vCPU_hours": 1.2, "longest_run": "Our DFT code, PBEsol single point (20 atoms, 160 k-points, spin-polarised, light settings): 2.0 min on 4 vCPUs (Intel Xeon)"}, {"method": "PBEsol", "program": "VASP 6.6.1", "values": {"volume": 9.51, "a": 6.974, "c": 3.913}, "minus_measured": {"volume": -0.46, "a": -0.106, "c": -0.065}, "volume_above_measured_percent": -4.6, "magnetic_order": "none"}, {"method": "revPBE", "program": "our DFT code", "values": {"volume": 9.93, "a": 7.066, "c": 3.976}, "minus_measured": {"volume": -0.04, "a": -0.014, "c": -0.002}, "volume_above_measured_percent": -0.4, "magnetic_order": "antiferromagnetic", "vCPU_hours": 5.6, "longest_run": "Our DFT code, revPBE relaxation (40 atoms, 108 k-points, spin-polarised, 6 steps): 4.7 min on 16 vCPUs (Intel Xeon)"}, {"method": "RPBE", "program": "our DFT code", "values": {"volume": 9.97, "a": 7.076, "c": 3.983}, "minus_measured": {"volume": 0.0, "a": -0.004, "c": 0.005}, "volume_above_measured_percent": 0.0, "magnetic_order": "antiferromagnetic", "vCPU_hours": 5.2, "longest_run": "Our DFT code, RPBE relaxation (40 atoms, 108 k-points, spin-polarised, 6 steps): 3.4 min on 16 vCPUs (Intel Xeon)"}], "GGAs with dispersion forces": [{"method": "BEEF-vdW", "program": "VASP 6.6.1", "values": {"volume": 9.92, "a": 7.058, "c": 3.982}, "minus_measured": {"volume": -0.05, "a": -0.022, "c": 0.004}, "volume_above_measured_percent": -0.5, "magnetic_order": "antiferromagnetic"}, {"method": "optB86b-vdW", "program": "VASP 6.6.1", "values": {"volume": 9.71, "a": 7.016, "c": 3.943}, "minus_measured": {"volume": -0.26, "a": -0.064, "c": -0.035}, "volume_above_measured_percent": -2.6, "magnetic_order": "none"}, {"method": "optB88-vdW", "program": "VASP 6.6.1", "values": {"volume": 9.81, "a": 7.034, "c": 3.965}, "minus_measured": {"volume": -0.16, "a": -0.046, "c": -0.013}, "volume_above_measured_percent": -1.6, "magnetic_order": "none"}, {"method": "PBE+D3", "program": "our DFT code", "values": {"volume": 9.5, "a": 6.965, "c": 3.916}, "minus_measured": {"volume": -0.47, "a": -0.115, "c": -0.062}, "volume_above_measured_percent": -4.7, "magnetic_order": "antiferromagnetic, undecided", "vCPU_hours": 3.1, "longest_run": "Our DFT code, PBE+D3 single point (20 atoms, 160 k-points, spin-polarised, light settings): 2.4 min on 4 vCPUs (Intel Xeon)"}, {"method": "rev-vdW-DF2", "program": "VASP 6.6.1", "values": {"volume": 9.68, "a": 7.01, "c": 3.941}, "minus_measured": {"volume": -0.29, "a": -0.07, "c": -0.037}, "volume_above_measured_percent": -2.9, "magnetic_order": "none"}, {"method": "revPBE+D3", "program": "our DFT code", "values": {"volume": 9.4, "a": 6.941, "c": 3.903}, "minus_measured": {"volume": -0.57, "a": -0.139, "c": -0.075}, "volume_above_measured_percent": -5.7, "magnetic_order": "none", "vCPU_hours": 1.3, "longest_run": "Our DFT code, revPBE+D3 single point (20 atoms, 225 k-points, spin-polarised, light settings): 5.3 min on 4 vCPUs (Intel Xeon)"}, {"method": "rVV10", "program": "VASP 6.6.1", "values": {"volume": 9.94, "a": 7.061, "c": 3.986}, "minus_measured": {"volume": -0.03, "a": -0.019, "c": 0.008}, "volume_above_measured_percent": -0.3, "magnetic_order": "antiferromagnetic"}, {"method": "vdW-DF-cx", "program": "VASP 6.6.1", "values": {"volume": 9.66, "a": 7.007, "c": 3.934}, "minus_measured": {"volume": -0.31, "a": -0.073, "c": -0.044}, "volume_above_measured_percent": -3.1, "magnetic_order": "none"}, {"method": "vdW-DF2", "program": "VASP 6.6.1", "values": {"volume": 10.4, "a": 7.157, "c": 4.062}, "minus_measured": {"volume": 0.43, "a": 0.077, "c": 0.084}, "volume_above_measured_percent": 4.4, "magnetic_order": "antiferromagnetic"}, {"method": "vdW-DF3-opt2", "program": "VASP 6.6.1", "values": {"volume": 9.65, "a": 7.003, "c": 3.936}, "minus_measured": {"volume": -0.32, "a": -0.077, "c": -0.042}, "volume_above_measured_percent": -3.2, "magnetic_order": "none"}], "meta-GGAs": [{"method": "LAK", "program": "VASP 6.6.1", "values": {"volume": 10.29, "a": 7.139, "c": 4.037}, "minus_measured": {"volume": 0.32, "a": 0.059, "c": 0.059}, "volume_above_measured_percent": 3.2, "magnetic_order": "antiferromagnetic"}, {"method": "MS2", "program": "VASP 6.6.1", "notes": ["In our tests on magnetic metals, MS2's runs in VASP on one structure settled in states up to 0.17 eV per atom apart."], "values": {"volume": 9.59, "a": 6.979, "c": 3.939}, "minus_measured": {"volume": -0.38, "a": -0.101, "c": -0.039}, "volume_above_measured_percent": -3.8, "magnetic_order": "antiferromagnetic"}, {"method": "revTPSS", "program": "VASP 6.6.1", "values": {"volume": 9.53, "a": 6.979, "c": 3.913}, "minus_measured": {"volume": -0.44, "a": -0.101, "c": -0.065}, "volume_above_measured_percent": -4.4, "magnetic_order": "none"}, {"method": "r²SCAN", "program": "our DFT code", "values": {"volume": 10.1, "a": 7.096, "c": 4.013}, "minus_measured": {"volume": 0.13, "a": 0.016, "c": 0.035}, "volume_above_measured_percent": 1.3, "magnetic_order": "antiferromagnetic", "vCPU_hours": 16, "longest_run": "Our DFT code, r²SCAN relaxation (20 atoms, 180 k-points, spin-polarised, 7 steps): 8.1 min on 16 vCPUs (AMD EPYC)"}, {"method": "r²SCAN", "program": "VASP 6.6.1", "values": {"volume": 10.07, "a": 7.091, "c": 4.006}, "minus_measured": {"volume": 0.1, "a": 0.011, "c": 0.028}, "volume_above_measured_percent": 1.0, "magnetic_order": "antiferromagnetic"}, {"method": "r²SCAN+D3", "program": "our DFT code", "values": {"volume": 9.96, "a": 7.065, "c": 3.99}, "minus_measured": {"volume": -0.01, "a": -0.015, "c": 0.012}, "volume_above_measured_percent": -0.1, "magnetic_order": "antiferromagnetic", "vCPU_hours": 12, "longest_run": "Our DFT code, r²SCAN+D3 single point with band energies (20 atoms, 450 k-points, bands at 644 k-points, spin-polarised): 8.2 min on 16 vCPUs (Intel Xeon)"}, {"method": "r²SCAN+D4", "program": "our DFT code", "values": {"volume": 9.99, "a": 7.073, "c": 3.994}, "minus_measured": {"volume": 0.02, "a": -0.007, "c": 0.016}, "volume_above_measured_percent": 0.2, "magnetic_order": "antiferromagnetic", "vCPU_hours": 11, "longest_run": "Our DFT code, r²SCAN+D4 single point with band energies (20 atoms, 450 k-points, bands at 587 k-points, spin-polarised): 6.9 min on 16 vCPUs (AMD EPYC)"}, {"method": "r²SCAN+rVV10", "program": "our DFT code", "values": {"volume": 10.03, "a": 7.081, "c": 4.002}, "minus_measured": {"volume": 0.06, "a": 0.001, "c": 0.024}, "volume_above_measured_percent": 0.6, "magnetic_order": "antiferromagnetic", "vCPU_hours": 17, "longest_run": "Our DFT code, r²SCAN+rVV10 relaxation (20 atoms, 450 k-points, spin-polarised, 8 steps): 8.3 min on 16 vCPUs (AMD EPYC)"}, {"method": "r²SCAN-L", "program": "VASP 6.6.1", "values": {"volume": 9.8, "a": 7.031, "c": 3.963}, "minus_measured": {"volume": -0.17, "a": -0.049, "c": -0.015}, "volume_above_measured_percent": -1.8, "magnetic_order": "none"}, {"method": "SCAN", "program": "VASP 6.6.1", "notes": ["In our first four compounds of uranium, SCAN in VASP lay unusually far from r²SCAN, by 0.6 to 0.9 eV per U and 3 to 5% in volume. We haven't checked whether that comes from the functional or from its PAW file, which was made for PBE."], "values": {"volume": 9.69, "a": 7.002, "c": 3.951}, "minus_measured": {"volume": -0.28, "a": -0.078, "c": -0.027}, "volume_above_measured_percent": -2.9, "magnetic_order": "antiferromagnetic"}], "hybrid functionals": [{"method": "B3LYP", "program": "our DFT code", "values": {"volume": 10.4, "a": 7.162, "c": 4.054}, "minus_measured": {"volume": 0.43, "a": 0.082, "c": 0.076}, "volume_above_measured_percent": 4.3, "magnetic_order": "antiferromagnetic", "vCPU_hours": 121, "longest_run": "Our DFT code, B3LYP relaxation (20 atoms, 64 k-points, spin-polarised, 7 steps): 45 min on 16 vCPUs (AMD EPYC)"}, {"method": "HSE06", "program": "our DFT code", "values": {"volume": 10.09, "a": 7.098, "c": 4.005}, "minus_measured": {"volume": 0.12, "a": 0.018, "c": 0.027}, "volume_above_measured_percent": 1.2, "magnetic_order": "ferromagnetic", "vCPU_hours": 25, "longest_run": "Our DFT code, HSE06 relaxation (20 atoms, 54 k-points, spin-polarised, 6 steps): 20 min on 16 vCPUs (AMD EPYC)"}, {"method": "HSE06+D3", "program": "our DFT code", "values": {"volume": 9.65, "a": 6.99, "c": 3.95}, "minus_measured": {"volume": -0.32, "a": -0.09, "c": -0.028}, "volume_above_measured_percent": -3.2, "magnetic_order": "antiferromagnetic, undecided", "vCPU_hours": 33, "longest_run": "Our DFT code, HSE06+D3 relaxation (20 atoms, 54 k-points, spin-polarised, 7 steps): 43 min on 16 vCPUs (AMD EPYC)"}, {"method": "HSEsol", "program": "our DFT code", "values": {"volume": 9.85, "a": 7.042, "c": 3.972}, "minus_measured": {"volume": -0.12, "a": -0.038, "c": -0.006}, "volume_above_measured_percent": -1.2, "magnetic_order": "ferrimagnetic, undecided", "vCPU_hours": 40, "longest_run": "Our DFT code, HSEsol relaxation (20 atoms, 54 k-points, spin-polarised, 6 steps): 43 min on 16 vCPUs (AMD EPYC)", "notes_on_the_results": {"notes": ["Its ground state is ferrimagnetic by opposed spins, unequal in size or number, on sites that are all alike in the starting structure."]}}, {"method": "PBE0", "program": "our DFT code", "values": {"volume": 10.09, "a": 7.098, "c": 4.004}, "minus_measured": {"volume": 0.12, "a": 0.018, "c": 0.026}, "volume_above_measured_percent": 1.2, "magnetic_order": "ferromagnetic, undecided", "vCPU_hours": 34, "longest_run": "Our DFT code, PBE0 relaxation (20 atoms, 54 k-points, spin-polarised, 6 steps): 24 min on 16 vCPUs (AMD EPYC)"}, {"method": "r²SCAN0", "program": "our DFT code", "values": {"volume": 10.28, "a": 7.142, "c": 4.03}, "minus_measured": {"volume": 0.31, "a": 0.062, "c": 0.052}, "volume_above_measured_percent": 3.1, "magnetic_order": "antiferromagnetic", "vCPU_hours": 35, "longest_run": "Our DFT code, r²SCAN0 relaxation (20 atoms, 54 k-points, spin-polarised, 8 steps): 46 min on 16 vCPUs (AMD EPYC)"}]}, "without_a_value": [{"methods": ["r²SCANh in our DFT code"], "why": "It gave no result. The electrons did not reach self-consistency."}, {"methods": ["r²SCAN in ABINIT"], "why": "Our set-up doesn't run it."}, {"methods": ["OFR2 in VASP"], "why": "Our set-up doesn't run it."}]}